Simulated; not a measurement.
{"formula": "Cu3Mg(OH)6Cl2", "space_group": "P-3m1", "property": "cell", "units": {"volume": "Å³ per atom", "a": "Å", "c": "Å"}, "notes": ["The measured volume is a single paper's, mostly at room temperature, and other papers' can differ from it by 1 or 2%.", "A calculated cell leaves out zero-point and thermal expansion, unless its method names them.", "The starting structure is a measured one from the Crystallography Open Database, with 18 atoms in the primitive cell.", "The ground states with a U are in r²SCAN+U+rVV10 (U = 3 eV on Cu).", "Each ground state has the lowest of a few collinear magnetic orders, which needn't be the real crystal's.", "A method without structure_from relaxed the crystal itself. Its time sums all of its runs on this crystal, with any search of magnetic orders. A method with structure_from starts from that ground state, whose runs its time leaves out, and so does one with relaxed_again_from, which then relaxes the crystal by its own method. Runs on elements and free atoms, which many crystals share, are mostly left out too. Machines differ, so like runs' times can differ severalfold. K-points are counted before symmetry."], "measured": [{"quantity": "volume", "value": 10.88, "conditions": "at 293 K", "source": "Malcherek and Schlüter, Acta Crystallographica B, 2007; COD 2102738"}, {"quantity": "a", "value": 6.273, "conditions": "at 293 K", "source": "Malcherek and Schlüter, Acta Crystallographica B, 2007; COD 2102738"}, {"quantity": "c", "value": 5.747, "conditions": "at 293 K", "source": "Malcherek and Schlüter, Acta Crystallographica B, 2007; COD 2102738"}], "calculated": {"the local density approximation": [{"method": "LDA", "program": "our DFT code", "values": {"volume": 10.04, "a": 6.1, "c": 5.61}, "minus_measured": {"volume": -0.84, "a": -0.173, "c": -0.137}, "volume_above_measured_percent": -7.7, "magnetic_order": "antiferromagnetic", "vCPU_hours": 2.0, "longest_run": "Our DFT code, LDA single point with band energies (36 atoms, 288 k-points, bands at 39 k-points, spin-polarised): 2.0 min on 16 vCPUs (Intel Xeon)"}], "GGAs": [{"method": "AM05", "program": "VASP 6.6.1", "values": {"volume": 10.78, "a": 6.236, "c": 5.76}, "minus_measured": {"volume": -0.1, "a": -0.037, "c": 0.013}, "volume_above_measured_percent": -1.0, "magnetic_order": "antiferromagnetic"}, {"method": "BLYP", "program": "our DFT code", "values": {"volume": 11.82, "a": 6.413, "c": 5.973}, "minus_measured": {"volume": 0.94, "a": 0.14, "c": 0.226}, "volume_above_measured_percent": 8.6, "magnetic_order": "antiferromagnetic", "vCPU_hours": 1.9, "longest_run": "Our DFT code, BLYP single point with band energies (36 atoms, 144 k-points, bands at 103 k-points, spin-polarised): 2.8 min on 16 vCPUs (Intel Xeon)"}, {"method": "PBE", "program": "our DFT code", "values": {"volume": 11.24, "a": 6.325, "c": 5.84}, "minus_measured": {"volume": 0.36, "a": 0.052, "c": 0.093}, "volume_above_measured_percent": 3.3, "magnetic_order": "antiferromagnetic", "vCPU_hours": 1.4, "longest_run": "Our DFT code, PBE single point with band energies (36 atoms, 144 k-points, bands at 107 k-points, spin-polarised): 81 s on 16 vCPUs (AMD EPYC)"}, {"method": "PBEsol", "program": "our DFT code", "values": {"volume": 10.55, "a": 6.205, "c": 5.698}, "minus_measured": {"volume": -0.33, "a": -0.068, "c": -0.049}, "volume_above_measured_percent": -3.0, "magnetic_order": "antiferromagnetic", "vCPU_hours": 2.1, "longest_run": "Our DFT code, PBEsol single point with band energies (36 atoms, 126 k-points, bands at 121 k-points, spin-polarised): 3.2 min on 16 vCPUs (Intel Xeon)"}, {"method": "revPBE", "program": "our DFT code", "values": {"volume": 11.76, "a": 6.409, "c": 5.953}, "minus_measured": {"volume": 0.88, "a": 0.136, "c": 0.206}, "volume_above_measured_percent": 8.1, "magnetic_order": "antiferromagnetic", "vCPU_hours": 2.3, "longest_run": "Our DFT code, revPBE single point with band energies (36 atoms, 144 k-points, bands at 103 k-points, spin-polarised): 4.4 min on 16 vCPUs (Intel Xeon)"}, {"method": "RPBE", "program": "our DFT code", "values": {"volume": 11.95, "a": 6.436, "c": 5.994}, "minus_measured": {"volume": 1.07, "a": 0.163, "c": 0.247}, "volume_above_measured_percent": 9.8, "magnetic_order": "antiferromagnetic", "vCPU_hours": 1.3, "longest_run": "Our DFT code, RPBE single point with band energies (36 atoms, 144 k-points, bands at 103 k-points, spin-polarised): 58 s on 16 vCPUs (AMD EPYC)"}], "GGAs with dispersion forces": [{"method": "BEEF-vdW", "program": "VASP 6.6.1", "values": {"volume": 11.55, "a": 6.379, "c": 5.901}, "minus_measured": {"volume": 0.67, "a": 0.106, "c": 0.154}, "volume_above_measured_percent": 6.2, "magnetic_order": "ferromagnetic, undecided"}, {"method": "optB86b-vdW", "program": "VASP 6.6.1", "values": {"volume": 10.74, "a": 6.242, "c": 5.729}, "minus_measured": {"volume": -0.14, "a": -0.031, "c": -0.018}, "volume_above_measured_percent": -1.3, "magnetic_order": "ferromagnetic, undecided"}, {"method": "optB88-vdW", "program": "VASP 6.6.1", "values": {"volume": 10.87, "a": 6.267, "c": 5.755}, "minus_measured": {"volume": -0.01, "a": -0.006, "c": 0.008}, "volume_above_measured_percent": -0.1, "magnetic_order": "ferromagnetic, undecided"}, {"method": "PBE+D3", "program": "our DFT code", "values": {"volume": 10.71, "a": 6.249, "c": 5.7}, "minus_measured": {"volume": -0.17, "a": -0.024, "c": -0.047}, "volume_above_measured_percent": -1.6, "magnetic_order": "antiferromagnetic", "vCPU_hours": 1.3, "longest_run": "Our DFT code, PBE+D3 single point with band energies (36 atoms, 126 k-points, bands at 49 k-points, spin-polarised): 73 s on 16 vCPUs (AMD EPYC)"}, {"method": "rev-vdW-DF2", "program": "VASP 6.6.1", "values": {"volume": 10.82, "a": 6.255, "c": 5.746}, "minus_measured": {"volume": -0.06, "a": -0.018, "c": -0.001}, "volume_above_measured_percent": -0.6, "magnetic_order": "ferromagnetic, undecided"}, {"method": "revPBE+D3", "program": "our DFT code", "values": {"volume": 10.66, "a": 6.254, "c": 5.663}, "minus_measured": {"volume": -0.22, "a": -0.019, "c": -0.084}, "volume_above_measured_percent": -2.1, "magnetic_order": "antiferromagnetic", "vCPU_hours": 1.7, "longest_run": "Our DFT code, revPBE+D3 relaxation (36 atoms, 126 k-points, spin-polarised, 4 steps): 2.3 min on 16 vCPUs (Intel Xeon)"}, {"method": "rVV10", "program": "VASP 6.6.1", "values": {"volume": 11.04, "a": 6.313, "c": 5.757}, "minus_measured": {"volume": 0.16, "a": 0.04, "c": 0.01}, "volume_above_measured_percent": 1.4, "magnetic_order": "ferrimagnetic, undecided", "notes_on_the_results": {"notes": ["Its ground state is ferrimagnetic by opposed spins, unequal in size or number, on sites that are all alike in the starting structure."]}}, {"method": "vdW-DF-cx", "program": "VASP 6.6.1", "values": {"volume": 10.64, "a": 6.226, "c": 5.705}, "minus_measured": {"volume": -0.24, "a": -0.047, "c": -0.042}, "volume_above_measured_percent": -2.2, "magnetic_order": "ferromagnetic, undecided"}, {"method": "vdW-DF2", "program": "VASP 6.6.1", "values": {"volume": 11.8, "a": 6.435, "c": 5.925}, "minus_measured": {"volume": 0.92, "a": 0.162, "c": 0.178}, "volume_above_measured_percent": 8.5, "magnetic_order": "ferrimagnetic, undecided", "notes_on_the_results": {"notes": ["Its ground state is ferrimagnetic by opposed spins, unequal in size or number, on sites that are all alike in the starting structure."]}}, {"method": "vdW-DF3-opt2", "program": "VASP 6.6.1", "values": {"volume": 10.72, "a": 6.238, "c": 5.726}, "minus_measured": {"volume": -0.16, "a": -0.035, "c": -0.021}, "volume_above_measured_percent": -1.5, "magnetic_order": "ferromagnetic, undecided"}], "meta-GGAs": [{"method": "LAK", "program": "VASP 6.6.1", "values": {"volume": 11.11, "a": 6.296, "c": 5.824}, "minus_measured": {"volume": 0.23, "a": 0.023, "c": 0.077}, "volume_above_measured_percent": 2.1, "magnetic_order": "ferromagnetic, undecided"}, {"method": "MS2", "program": "VASP 6.6.1", "values": {"volume": 10.83, "a": 6.231, "c": 5.796}, "minus_measured": {"volume": -0.05, "a": -0.042, "c": 0.049}, "volume_above_measured_percent": -0.5, "magnetic_order": "ferromagnetic, undecided"}, {"method": "revTPSS", "program": "VASP 6.6.1", "values": {"volume": 10.85, "a": 6.234, "c": 5.803}, "minus_measured": {"volume": -0.03, "a": -0.039, "c": 0.056}, "volume_above_measured_percent": -0.3, "magnetic_order": "ferromagnetic, undecided"}, {"method": "r²SCAN", "program": "our DFT code", "values": {"volume": 10.78, "a": 6.227, "c": 5.778}, "minus_measured": {"volume": -0.1, "a": -0.046, "c": 0.031}, "volume_above_measured_percent": -0.9, "magnetic_order": "ferromagnetic, undecided", "vCPU_hours": 0.69, "longest_run": "Our DFT code, r²SCAN single point (36 atoms, 24 k-points, spin-polarised, light settings): 32 s on 4 vCPUs (AMD EPYC)"}, {"method": "r²SCAN", "program": "VASP 6.6.1", "values": {"volume": 10.72, "a": 6.215, "c": 5.768}, "minus_measured": {"volume": -0.16, "a": -0.058, "c": 0.021}, "volume_above_measured_percent": -1.5, "magnetic_order": "ferromagnetic, undecided"}, {"method": "r²SCAN+D3", "program": "our DFT code", "values": {"volume": 10.54, "a": 6.198, "c": 5.706}, "minus_measured": {"volume": -0.34, "a": -0.075, "c": -0.041}, "volume_above_measured_percent": -3.1, "magnetic_order": "ferromagnetic, undecided", "vCPU_hours": 0.65, "longest_run": "Our DFT code, r²SCAN+D3 relaxation (36 atoms, 144 k-points, spin-polarised, 2 steps): 27 s on 16 vCPUs (Intel Xeon)"}, {"method": "r²SCAN+D4", "program": "our DFT code", "values": {"volume": 10.6, "a": 6.205, "c": 5.721}, "minus_measured": {"volume": -0.28, "a": -0.068, "c": -0.026}, "volume_above_measured_percent": -2.6, "magnetic_order": "ferromagnetic, undecided", "vCPU_hours": 0.71, "longest_run": "Our DFT code, r²SCAN+D4 relaxation (18 atoms, 288 k-points, spin-polarised, 2 steps): 29 s on 16 vCPUs (Intel Xeon)"}, {"method": "r²SCAN+rVV10", "program": "our DFT code", "values": {"volume": 10.56, "a": 6.196, "c": 5.717}, "minus_measured": {"volume": -0.32, "a": -0.077, "c": -0.03}, "volume_above_measured_percent": -3.0, "magnetic_order": "ferromagnetic, undecided", "vCPU_hours": 0.61, "longest_run": "Our DFT code, r²SCAN+rVV10 single point (18 atoms, 48 k-points, spin-polarised, light settings): 17 s on 4 vCPUs (AMD EPYC)"}, {"method": "SCAN", "program": "VASP 6.6.1", "values": {"volume": 10.67, "a": 6.206, "c": 5.76}, "minus_measured": {"volume": -0.21, "a": -0.067, "c": 0.013}, "volume_above_measured_percent": -1.9, "magnetic_order": "ferromagnetic, undecided"}], "functionals with a Hubbard U": [{"method": "r²SCAN+U+rVV10", "program": "our DFT code", "values": {"volume": 10.56, "a": 6.21, "c": 5.693}, "minus_measured": {"volume": -0.32, "a": -0.063, "c": -0.054}, "volume_above_measured_percent": -2.9, "magnetic_order": "ferromagnetic, undecided", "vCPU_hours": 0.78, "longest_run": "Our DFT code, r²SCAN+U+rVV10 single point (36 atoms, 24 k-points, spin-polarised, light settings): 34 s on 4 vCPUs (Intel Xeon Platinum 8259CL)"}], "hybrid functionals": [{"method": "B3LYP", "program": "our DFT code", "values": {"volume": 11.43, "a": 6.339, "c": 5.912}, "minus_measured": {"volume": 0.55, "a": 0.066, "c": 0.165}, "volume_above_measured_percent": 5.0, "magnetic_order": "ferromagnetic, undecided", "vCPU_hours": 3.9, "longest_run": "Our DFT code, B3LYP relaxation (36 atoms, 18 k-points, spin-polarised, 7 steps): 4.4 min on 16 vCPUs (Intel Xeon)"}, {"method": "HSE06+D3", "program": "our DFT code", "values": {"volume": 10.49, "a": 6.208, "c": 5.655}, "minus_measured": {"volume": -0.39, "a": -0.065, "c": -0.092}, "volume_above_measured_percent": -3.6, "magnetic_order": "ferromagnetic, undecided", "vCPU_hours": 5.6, "longest_run": "Our DFT code, HSE06+D3 single point (36 atoms, 18 k-points, spin-polarised): 7.2 min on 16 vCPUs (AMD EPYC)"}, {"method": "HSEsol", "program": "our DFT code", "values": {"volume": 10.52, "a": 6.193, "c": 5.698}, "minus_measured": {"volume": -0.36, "a": -0.08, "c": -0.049}, "volume_above_measured_percent": -3.4, "magnetic_order": "ferromagnetic, undecided", "vCPU_hours": 6.9, "longest_run": "Our DFT code, HSEsol relaxation (36 atoms, 18 k-points, spin-polarised, 7 steps): 11 min on 16 vCPUs (AMD EPYC)"}, {"method": "PBE0", "program": "our DFT code", "values": {"volume": 10.98, "a": 6.27, "c": 5.803}, "minus_measured": {"volume": 0.1, "a": -0.003, "c": 0.056}, "volume_above_measured_percent": 0.9, "magnetic_order": "ferromagnetic, undecided", "vCPU_hours": 4.1, "longest_run": "Our DFT code, PBE0 single point (36 atoms, 18 k-points, spin-polarised): 4.0 min on 16 vCPUs (Intel Xeon)"}, {"method": "r²SCAN0", "program": "our DFT code", "values": {"volume": 10.74, "a": 6.222, "c": 5.768}, "minus_measured": {"volume": -0.14, "a": -0.051, "c": 0.021}, "volume_above_measured_percent": -1.3, "magnetic_order": "ferromagnetic, undecided", "vCPU_hours": 3.2, "longest_run": "Our DFT code, r²SCAN0 single point (36 atoms, 18 k-points, spin-polarised): 2.0 min on 16 vCPUs (AMD EPYC)"}, {"method": "r²SCANh", "program": "our DFT code", "values": {"volume": 10.76, "a": 6.225, "c": 5.771}, "minus_measured": {"volume": -0.12, "a": -0.048, "c": 0.024}, "volume_above_measured_percent": -1.1, "magnetic_order": "ferromagnetic, undecided", "vCPU_hours": 2.8, "longest_run": "Our DFT code, r²SCANh single point (36 atoms, 18 k-points, spin-polarised): 99 s on 16 vCPUs (AMD EPYC)"}]}, "without_a_value": [{"methods": ["OFR2 in VASP"], "why": "Our set-up doesn't run it."}]}